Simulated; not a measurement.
{"formula": "CaSi2B2O8", "space_group": "Pnma", "property": "permittivity and refractive index", "units": {}, "notes": ["A static permittivity can change greatly with temperature where a phonon is soft.", "The starting structure is a measured one from the Crystallography Open Database, with 52 atoms in the primitive cell.", "A method without structure_from relaxed the crystal itself. Its time sums all of its runs on this crystal, with any search of magnetic orders. A method with structure_from starts from that ground state, whose runs its time leaves out, and so does one with relaxed_again_from, which then relaxes the crystal by its own method. Runs on elements and free atoms, which many crystals share, are mostly left out too. Machines differ, so like runs' times can differ severalfold. K-points are counted before symmetry."], "notes_on_several_methods": [{"methods": ["B3LYP", "HSE06", "HSE06+D3", "HSEsol", "PBE0", "r²SCAN0", "r²SCANh"], "note": "The force constants come from a coarser k-mesh than usual, and are corrected by the change that r²SCAN shows between the two."}], "measured": [{"quantity": "static permittivity", "value": 6.74, "conditions": "by parallel-plate capacitance, on a single crystal", "source": "Shannon et al., American Mineralogist, 1992"}], "calculated": {"the local density approximation": [{"method": "LDA", "program": "dft", "structure_from": "LDA", "calculation": "the dielectric response", "values": {"static permittivity": 7.19}, "details": {"static permittivity": "a mean over directions, with 7.12 along a, 7.44 along b and 7.01 along c of the calculated Pnma cell"}, "minus_measured": {"static permittivity": 0.45}, "vCPU_hours": 0.51, "longest_run": "LDA DFPT Γ-point phonons, permittivity and Born charges with their ground state (52 atoms, 3×3×3 k-mesh, further k-points of its own for the field's response): 1.9 min on 16 vCPUs (AMD EPYC)"}], "GGAs": [{"method": "BLYP", "program": "dft", "structure_from": "BLYP", "calculation": "the dielectric response", "values": {"static permittivity": 7.97}, "details": {"static permittivity": "a mean over directions, with 7.75 along a, 8.53 along b and 7.61 along c of the calculated Pnma cell"}, "minus_measured": {"static permittivity": 1.23}, "vCPU_hours": 0.4, "longest_run": "BLYP DFPT Γ-point phonons, permittivity and Born charges with their ground state (52 atoms, 3×3×3 k-mesh, further k-points of its own for the field's response): 91 s on 16 vCPUs (AMD EPYC)"}, {"method": "PBE", "program": "dft", "structure_from": "PBE", "calculation": "the dielectric response", "values": {"static permittivity": 7.8}, "details": {"static permittivity": "a mean over directions, with 7.6 along a, 8.29 along b and 7.51 along c of the calculated Pnma cell"}, "minus_measured": {"static permittivity": 1.06}, "vCPU_hours": 6.8, "longest_run": "PBE DFPT Γ-point phonons, permittivity and Born charges with their ground state (52 atoms, 3×3×3 k-mesh): 26 min on 16 vCPUs (Intel Xeon)"}, {"method": "PBEsol", "program": "dft", "structure_from": "PBEsol", "calculation": "the dielectric response", "values": {"static permittivity": 7.51}, "details": {"static permittivity": "a mean over directions, with 7.37 along a, 7.87 along b and 7.29 along c of the calculated Pnma cell"}, "minus_measured": {"static permittivity": 0.77}, "vCPU_hours": 0.4, "longest_run": "PBEsol DFPT Γ-point phonons, permittivity and Born charges with their ground state (52 atoms, 3×3×3 k-mesh, further k-points of its own for the field's response): 89 s on 16 vCPUs (AMD EPYC)"}, {"method": "revPBE", "program": "dft", "structure_from": "revPBE", "calculation": "the dielectric response", "values": {"static permittivity": 8.23}, "details": {"static permittivity": "a mean over directions, with 7.95 along a, 8.92 along b and 7.81 along c of the calculated Pnma cell"}, "minus_measured": {"static permittivity": 1.49}, "vCPU_hours": 0.52, "longest_run": "revPBE DFPT Γ-point phonons, permittivity and Born charges with their ground state (52 atoms, 3×3×3 k-mesh, further k-points of its own for the field's response): 1.9 min on 16 vCPUs (AMD EPYC)"}, {"method": "RPBE", "program": "dft", "structure_from": "RPBE", "calculation": "the dielectric response", "values": {"static permittivity": 8.35}, "details": {"static permittivity": "a mean over directions, with 8.05 along a, 9.1 along b and 7.9 along c of the calculated Pnma cell"}, "minus_measured": {"static permittivity": 1.61}, "vCPU_hours": 0.5, "longest_run": "RPBE DFPT Γ-point phonons, permittivity and Born charges with their ground state (52 atoms, 3×3×3 k-mesh, further k-points of its own for the field's response): 1.9 min on 16 vCPUs (AMD EPYC)"}], "GGAs with dispersion forces": [{"method": "PBE+D3", "program": "dft", "structure_from": "PBE+D3", "calculation": "the dielectric response", "values": {"static permittivity": 7.38}, "details": {"static permittivity": "a mean over directions, with 7.25 along a, 7.64 along b and 7.25 along c of the calculated Pnma cell"}, "minus_measured": {"static permittivity": 0.64}, "vCPU_hours": 3.1, "longest_run": "PBE+D3 DFPT Γ-point phonons, permittivity and Born charges with their ground state (52 atoms, 3×3×3 k-mesh): 12 min on 16 vCPUs (AMD EPYC)"}, {"method": "revPBE+D3", "program": "dft", "structure_from": "revPBE+D3", "calculation": "the dielectric response", "values": {"static permittivity": 7.31}, "details": {"static permittivity": "a mean over directions, with 7.17 along a, 7.49 along b and 7.27 along c of the calculated Pnma cell"}, "minus_measured": {"static permittivity": 0.57}, "vCPU_hours": 0.4, "longest_run": "revPBE+D3 DFPT Γ-point phonons, permittivity and Born charges with their ground state (52 atoms, 3×3×3 k-mesh, further k-points of its own for the field's response): 90 s on 16 vCPUs (AMD EPYC)"}], "meta-GGAs": [{"method": "r²SCAN", "program": "dft", "structure_from": "r²SCAN", "calculation": "the dielectric response", "values": {"static permittivity": 7.04}, "details": {"static permittivity": "a mean over directions, with 6.92 along a, 7.32 along b and 6.87 along c of the calculated Pnma cell"}, "minus_measured": {"static permittivity": 0.3}, "vCPU_hours": 0.59, "longest_run": "r²SCAN DFPT Γ-point phonons, permittivity and Born charges with their ground state (52 atoms, 3×3×3 k-mesh, further k-points of its own for the field's response): 2.2 min on 16 vCPUs (AMD EPYC)"}, {"method": "r²SCAN+D3", "program": "dft", "structure_from": "r²SCAN+D3", "calculation": "the dielectric response", "values": {"static permittivity": 6.9}, "details": {"static permittivity": "a mean over directions, with 6.8 along a, 7.11 along b and 6.78 along c of the calculated Pnma cell"}, "minus_measured": {"static permittivity": 0.16}, "vCPU_hours": 0.53, "longest_run": "r²SCAN+D3 DFPT Γ-point phonons, permittivity and Born charges with their ground state (52 atoms, 3×3×3 k-mesh, further k-points of its own for the field's response): 2.0 min on 16 vCPUs (AMD EPYC)"}, {"method": "r²SCAN+D4", "program": "dft", "structure_from": "r²SCAN+D4", "calculation": "the dielectric response", "values": {"static permittivity": 6.92}, "details": {"static permittivity": "a mean over directions, with 6.82 along a, 7.13 along b and 6.79 along c of the calculated Pnma cell"}, "minus_measured": {"static permittivity": 0.18}, "vCPU_hours": 5.9, "longest_run": "r²SCAN+D4 finite-difference Γ-point phonons with their ground state (52 atoms, 3×3×3 k-mesh): 22 min on 16 vCPUs (Intel Xeon)"}, {"method": "r²SCAN+rVV10", "program": "dft", "structure_from": "r²SCAN+rVV10", "calculation": "the dielectric response", "values": {"static permittivity": 6.88}, "details": {"static permittivity": "a mean over directions, with 6.8 along a, 7.08 along b and 6.77 along c of the calculated Pnma cell"}, "minus_measured": {"static permittivity": 0.14}, "vCPU_hours": 1.7, "longest_run": "r²SCAN+rVV10 finite-difference Γ-point phonons with their ground state (52 atoms, 3×3×3 k-mesh): 5.8 min on 16 vCPUs (AMD EPYC)"}], "hybrid functionals": [{"method": "B3LYP", "program": "dft", "structure_from": "B3LYP", "calculation": "the dielectric response", "values": {"static permittivity": 7.24}, "details": {"static permittivity": "a mean over directions, with 7.08 along a, 7.66 along b and 6.97 along c of the calculated Pnma cell"}, "minus_measured": {"static permittivity": 0.5}, "vCPU_hours": 21, "longest_run": "B3LYP DFPT Γ-point phonons with their ground state (52 atoms, 8 k-points): 33 min on 32 vCPUs (AMD EPYC)"}, {"method": "HSE06", "program": "dft", "structure_from": "HSE06", "calculation": "the dielectric response", "values": {"static permittivity": 7.07}, "details": {"static permittivity": "a mean over directions, with 6.92 along a, 7.47 along b and 6.84 along c of the calculated Pnma cell"}, "minus_measured": {"static permittivity": 0.33}, "vCPU_hours": 8.2, "longest_run": "HSE06 DFPT Γ-point phonons with their ground state (52 atoms, 8 k-points): 11 min on 32 vCPUs (AMD EPYC)"}, {"method": "HSE06+D3", "program": "dft", "structure_from": "HSE06+D3", "calculation": "the dielectric response", "values": {"static permittivity": 6.74}, "details": {"static permittivity": "a mean over directions, with 6.63 along a, 6.95 along b and 6.63 along c of the calculated Pnma cell"}, "minus_measured": {"static permittivity": 0.0}, "vCPU_hours": 8.3, "longest_run": "HSE06+D3 DFPT Γ-point phonons with their ground state (52 atoms, 8 k-points): 9.5 min on 32 vCPUs (AMD EPYC)"}, {"method": "HSEsol", "program": "dft", "structure_from": "HSEsol", "calculation": "the dielectric response", "values": {"static permittivity": 6.89}, "details": {"static permittivity": "a mean over directions, with 6.75 along a, 7.21 along b and 6.72 along c of the calculated Pnma cell"}, "minus_measured": {"static permittivity": 0.15}, "vCPU_hours": 27, "longest_run": "HSEsol DFPT Γ-point phonons with their ground state (52 atoms, 8 k-points): 46 min on 32 vCPUs (Intel Xeon)"}, {"method": "PBE0", "program": "dft", "structure_from": "PBE0", "calculation": "the dielectric response", "values": {"static permittivity": 7.05}, "details": {"static permittivity": "a mean over directions, with 6.9 along a, 7.42 along b and 6.82 along c of the calculated Pnma cell"}, "minus_measured": {"static permittivity": 0.31}, "vCPU_hours": 30, "longest_run": "PBE0 DFPT Γ-point phonons with their ground state (52 atoms, 8 k-points): 50 min on 32 vCPUs (AMD EPYC)"}, {"method": "r²SCAN0", "program": "dft", "structure_from": "r²SCAN0", "calculation": "the dielectric response", "values": {"static permittivity": 6.65}, "details": {"static permittivity": "a mean over directions, with 6.55 along a, 6.9 along b and 6.5 along c of the calculated Pnma cell"}, "minus_measured": {"static permittivity": -0.09}, "vCPU_hours": 37, "longest_run": "r²SCAN0 DFPT Γ-point phonons with their ground state (52 atoms, 8 k-points): 64 min on 32 vCPUs (Intel Xeon)"}, {"method": "r²SCANh", "program": "dft", "structure_from": "r²SCANh", "calculation": "the dielectric response", "values": {"static permittivity": 6.86}, "details": {"static permittivity": "a mean over directions, with 6.75 along a, 7.13 along b and 6.69 along c of the calculated Pnma cell"}, "minus_measured": {"static permittivity": 0.12}, "vCPU_hours": 31, "longest_run": "r²SCANh DFPT Γ-point phonons with their ground state (52 atoms, 8 k-points): 53 min on 32 vCPUs (AMD EPYC)"}]}}